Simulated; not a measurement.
{"formula": "La2Ti2O7", "space_group": "P2_1", "property": "cell", "units": {"volume": "Å³ per atom", "a": "Å", "b": "Å", "c": "Å", "β": "degrees"}, "notes": ["The measured volume is a single paper's, mostly at room temperature, and other papers' can differ from it by 1 or 2%.", "A calculated cell leaves out zero-point and thermal expansion, unless its method names them.", "The starting structure is a measured one from the Crystallography Open Database, with 44 atoms in the primitive cell.", "The measured cell has been carried to the calculated one's setting, which needn't be its paper's.", "A method without structure_from relaxed the crystal itself. Its time sums all of its runs on this crystal, with any search of magnetic orders. A method with structure_from starts from that ground state, whose runs its time leaves out, and so does one with relaxed_again_from, which then relaxes the crystal by its own method. Runs on elements and free atoms, which many crystals share, are mostly left out too. Machines differ, so like runs' times can differ severalfold. K-points are counted before symmetry."], "measured": [{"quantity": "volume", "value": 12.65, "conditions": "at an unlisted temperature", "source": "Gasperin, Acta Crystallographica B, 1975; COD 1001022"}, {"quantity": "a", "value": 7.8, "conditions": "at an unlisted temperature", "source": "Gasperin, Acta Crystallographica B, 1975; COD 1001022"}, {"quantity": "b", "value": 5.546, "conditions": "at an unlisted temperature", "source": "Gasperin, Acta Crystallographica B, 1975; COD 1001022"}, {"quantity": "c", "value": 13.011, "conditions": "at an unlisted temperature", "source": "Gasperin, Acta Crystallographica B, 1975; COD 1001022"}, {"quantity": "β", "value": 98.6, "conditions": "at an unlisted temperature", "source": "Gasperin, Acta Crystallographica B, 1975; COD 1001022"}], "calculated": {"the local density approximation": [{"method": "LDA", "program": "our DFT code", "values": {"volume": 12.12, "a": 7.696, "b": 5.459, "c": 12.843, "β": 98.64}, "minus_measured": {"volume": -0.53, "a": -0.104, "b": -0.087, "c": -0.168, "β": 0.04}, "volume_above_measured_percent": -4.2, "vCPU_hours": 0.73, "longest_run": "Our DFT code, LDA single point (44 atoms, 80 k-points): 50 s on 16 vCPUs (AMD EPYC)"}], "GGAs": [{"method": "AM05", "program": "VASP 6.6.1", "values": {"volume": 12.54, "a": 7.732, "b": 5.526, "c": 13.061, "β": 98.55}, "minus_measured": {"volume": -0.11, "a": -0.068, "b": -0.02, "c": 0.05, "β": -0.05}, "volume_above_measured_percent": -0.8}, {"method": "BLYP", "program": "our DFT code", "values": {"volume": 13.63, "a": 7.809, "b": 5.749, "c": 13.5, "β": 98.3}, "minus_measured": {"volume": 0.98, "a": 0.009, "b": 0.203, "c": 0.489, "β": -0.3}, "volume_above_measured_percent": 7.8, "vCPU_hours": 0.9, "longest_run": "Our DFT code, BLYP single point with band energies (44 atoms, 18 k-points, bands at 89 k-points): 71 s on 16 vCPUs (Intel Xeon)"}, {"method": "PBE", "program": "VASP 6.6.1", "values": {"volume": 13.01, "a": 7.787, "b": 5.608, "c": 13.254, "β": 98.5}, "minus_measured": {"volume": 0.36, "a": -0.013, "b": 0.062, "c": 0.243, "β": -0.1}, "volume_above_measured_percent": 2.8}, {"method": "PBE", "program": "our DFT code", "values": {"volume": 13.03, "a": 7.786, "b": 5.612, "c": 13.262, "β": 98.49}, "minus_measured": {"volume": 0.38, "a": -0.014, "b": 0.066, "c": 0.251, "β": -0.11}, "volume_above_measured_percent": 3.0, "vCPU_hours": 0.77, "longest_run": "Our DFT code, PBE single point with band energies (44 atoms, 18 k-points, bands at 72 k-points): 59 s on 16 vCPUs (AMD EPYC)"}, {"method": "PBEsol", "program": "our DFT code", "values": {"volume": 12.48, "a": 7.738, "b": 5.515, "c": 13.015, "β": 98.58}, "minus_measured": {"volume": -0.17, "a": -0.062, "b": -0.031, "c": 0.004, "β": -0.02}, "volume_above_measured_percent": -1.3, "vCPU_hours": 0.62, "longest_run": "Our DFT code, PBEsol single point with band energies (44 atoms, 18 k-points, bands at 72 k-points): 45 s on 16 vCPUs (Intel Xeon)"}, {"method": "PBEsol", "program": "VASP 6.6.1", "values": {"volume": 12.47, "a": 7.74, "b": 5.513, "c": 13.009, "β": 98.58}, "minus_measured": {"volume": -0.18, "a": -0.06, "b": -0.033, "c": -0.002, "β": -0.02}, "volume_above_measured_percent": -1.4}, {"method": "revPBE", "program": "our DFT code", "values": {"volume": 13.43, "a": 7.787, "b": 5.705, "c": 13.44, "β": 98.3}, "minus_measured": {"volume": 0.78, "a": -0.013, "b": 0.159, "c": 0.429, "β": -0.3}, "volume_above_measured_percent": 6.2, "vCPU_hours": 0.76, "longest_run": "Our DFT code, revPBE single point with band energies (44 atoms, 18 k-points, bands at 55 k-points): 50 s on 16 vCPUs (Intel Xeon)"}, {"method": "RPBE", "program": "our DFT code", "values": {"volume": 13.59, "a": 7.787, "b": 5.736, "c": 13.528, "β": 98.22}, "minus_measured": {"volume": 0.94, "a": -0.013, "b": 0.19, "c": 0.517, "β": -0.38}, "volume_above_measured_percent": 7.5, "vCPU_hours": 0.9, "longest_run": "Our DFT code, RPBE single point with band energies (44 atoms, 18 k-points, bands at 89 k-points): 61 s on 16 vCPUs (AMD EPYC)"}], "GGAs with dispersion forces": [{"method": "BEEF-vdW", "program": "VASP 6.6.1", "values": {"volume": 13.19, "a": 7.806, "b": 5.66, "c": 13.278, "β": 98.5}, "minus_measured": {"volume": 0.54, "a": 0.006, "b": 0.114, "c": 0.267, "β": -0.1}, "volume_above_measured_percent": 4.3}, {"method": "optB86b-vdW", "program": "VASP 6.6.1", "values": {"volume": 12.66, "a": 7.788, "b": 5.549, "c": 13.038, "β": 98.62}, "minus_measured": {"volume": 0.01, "a": -0.012, "b": 0.003, "c": 0.027, "β": 0.02}, "volume_above_measured_percent": 0.1}, {"method": "optB88-vdW", "program": "VASP 6.6.1", "values": {"volume": 12.81, "a": 7.805, "b": 5.573, "c": 13.11, "β": 98.61}, "minus_measured": {"volume": 0.16, "a": 0.005, "b": 0.027, "c": 0.099, "β": 0.01}, "volume_above_measured_percent": 1.3}, {"method": "PBE+D3", "program": "our DFT code", "values": {"volume": 12.69, "a": 7.77, "b": 5.555, "c": 13.083, "β": 98.58}, "minus_measured": {"volume": 0.04, "a": -0.03, "b": 0.009, "c": 0.072, "β": -0.02}, "volume_above_measured_percent": 0.3, "vCPU_hours": 0.54, "longest_run": "Our DFT code, PBE+D3 single point with band energies (44 atoms, 18 k-points, bands at 72 k-points): 35 s on 16 vCPUs (AMD EPYC)"}, {"method": "rev-vdW-DF2", "program": "VASP 6.6.1", "values": {"volume": 12.7, "a": 7.786, "b": 5.553, "c": 13.066, "β": 98.61}, "minus_measured": {"volume": 0.05, "a": -0.014, "b": 0.007, "c": 0.055, "β": 0.01}, "volume_above_measured_percent": 0.4}, {"method": "revPBE+D3", "program": "our DFT code", "values": {"volume": 12.68, "a": 7.772, "b": 5.557, "c": 13.069, "β": 98.59}, "minus_measured": {"volume": 0.03, "a": -0.028, "b": 0.011, "c": 0.058, "β": -0.01}, "volume_above_measured_percent": 0.3, "vCPU_hours": 0.58, "longest_run": "Our DFT code, revPBE+D3 single point with band energies (44 atoms, 18 k-points, bands at 72 k-points): 44 s on 16 vCPUs (AMD EPYC)"}, {"method": "rVV10", "program": "VASP 6.6.1", "values": {"volume": 13.09, "a": 7.846, "b": 5.623, "c": 13.204, "β": 98.59}, "minus_measured": {"volume": 0.44, "a": 0.046, "b": 0.077, "c": 0.193, "β": -0.01}, "volume_above_measured_percent": 3.5}, {"method": "vdW-DF-cx", "program": "VASP 6.6.1", "values": {"volume": 12.52, "a": 7.771, "b": 5.525, "c": 12.982, "β": 98.64}, "minus_measured": {"volume": -0.13, "a": -0.029, "b": -0.021, "c": -0.029, "β": 0.04}, "volume_above_measured_percent": -1.0}, {"method": "vdW-DF2", "program": "VASP 6.6.1", "values": {"volume": 13.71, "a": 7.893, "b": 5.74, "c": 13.46, "β": 98.48}, "minus_measured": {"volume": 1.06, "a": 0.093, "b": 0.194, "c": 0.449, "β": -0.12}, "volume_above_measured_percent": 8.4}, {"method": "vdW-DF3-opt2", "program": "VASP 6.6.1", "values": {"volume": 12.63, "a": 7.781, "b": 5.542, "c": 13.033, "β": 98.62}, "minus_measured": {"volume": -0.02, "a": -0.019, "b": -0.004, "c": 0.022, "β": 0.02}, "volume_above_measured_percent": -0.2}], "meta-GGAs": [{"method": "LAK", "program": "VASP 6.6.1", "values": {"volume": 13.11, "a": 7.82, "b": 5.642, "c": 13.218, "β": 98.54}, "minus_measured": {"volume": 0.46, "a": 0.02, "b": 0.096, "c": 0.207, "β": -0.06}, "volume_above_measured_percent": 3.6}, {"method": "r²SCAN", "program": "our DFT code", "values": {"volume": 12.73, "a": 7.784, "b": 5.564, "c": 13.078, "β": 98.57}, "minus_measured": {"volume": 0.08, "a": -0.016, "b": 0.018, "c": 0.067, "β": -0.03}, "volume_above_measured_percent": 0.6, "vCPU_hours": 0.68, "longest_run": "Our DFT code, r²SCAN single point with band energies (44 atoms, 18 k-points, bands at 72 k-points): 44 s on 16 vCPUs (AMD EPYC)"}, {"method": "r²SCAN", "program": "ABINIT 10.8.3", "values": {"volume": 12.8, "a": 7.798, "b": 5.577, "c": 13.094, "β": 98.59}, "minus_measured": {"volume": 0.15, "a": -0.002, "b": 0.031, "c": 0.083, "β": -0.01}, "volume_above_measured_percent": 1.2}, {"method": "r²SCAN+D3", "program": "our DFT code", "values": {"volume": 12.59, "a": 7.775, "b": 5.54, "c": 13.004, "β": 98.62}, "minus_measured": {"volume": -0.06, "a": -0.025, "b": -0.006, "c": -0.007, "β": 0.02}, "volume_above_measured_percent": -0.5, "vCPU_hours": 0.75, "longest_run": "Our DFT code, r²SCAN+D3 single point with band energies (44 atoms, 18 k-points, bands at 72 k-points): 47 s on 16 vCPUs (AMD EPYC)"}, {"method": "r²SCAN+D4", "program": "our DFT code", "values": {"volume": 12.63, "a": 7.772, "b": 5.548, "c": 13.031, "β": 98.6}, "minus_measured": {"volume": -0.02, "a": -0.028, "b": 0.002, "c": 0.02, "β": 0.0}, "volume_above_measured_percent": -0.2, "vCPU_hours": 0.9, "longest_run": "Our DFT code, r²SCAN+D4 single point with band energies (44 atoms, 18 k-points, bands at 72 k-points): 81 s on 16 vCPUs (Intel Xeon)"}, {"method": "r²SCAN+rVV10", "program": "our DFT code", "values": {"volume": 12.59, "a": 7.782, "b": 5.54, "c": 12.992, "β": 98.63}, "minus_measured": {"volume": -0.06, "a": -0.018, "b": -0.006, "c": -0.019, "β": 0.03}, "volume_above_measured_percent": -0.5, "vCPU_hours": 0.8, "longest_run": "Our DFT code, r²SCAN+rVV10 single point with band energies (44 atoms, 18 k-points, bands at 72 k-points): 58 s on 16 vCPUs (Intel Xeon)"}], "hybrid functionals": [{"method": "B3LYP", "program": "our DFT code", "values": {"volume": 13.16, "a": 7.766, "b": 5.668, "c": 13.301, "β": 98.4}, "minus_measured": {"volume": 0.51, "a": -0.034, "b": 0.122, "c": 0.29, "β": -0.2}, "volume_above_measured_percent": 4.1, "vCPU_hours": 1.8, "longest_run": "Our DFT code, B3LYP relaxation (44 atoms, 9 k-points, 11 steps): 2.5 min on 16 vCPUs (AMD EPYC)"}, {"method": "HSE06", "program": "our DFT code", "values": {"volume": 12.66, "a": 7.737, "b": 5.552, "c": 13.111, "β": 98.5}, "minus_measured": {"volume": 0.01, "a": -0.063, "b": 0.006, "c": 0.1, "β": -0.1}, "volume_above_measured_percent": 0.1, "vCPU_hours": 1.7, "longest_run": "Our DFT code, HSE06 relaxation (44 atoms, 9 k-points, 8 steps): 2.4 min on 16 vCPUs (Intel Xeon)"}, {"method": "HSE06+D3", "program": "our DFT code", "values": {"volume": 12.27, "a": 7.711, "b": 5.489, "c": 12.901, "β": 98.62}, "minus_measured": {"volume": -0.38, "a": -0.089, "b": -0.057, "c": -0.11, "β": 0.02}, "volume_above_measured_percent": -3.0, "vCPU_hours": 1.7, "longest_run": "Our DFT code, HSE06+D3 relaxation (44 atoms, 9 k-points, 8 steps): 1.8 min on 16 vCPUs (AMD EPYC)"}, {"method": "HSEsol", "program": "our DFT code", "values": {"volume": 12.32, "a": 7.706, "b": 5.492, "c": 12.951, "β": 98.57}, "minus_measured": {"volume": -0.33, "a": -0.094, "b": -0.054, "c": -0.06, "β": -0.03}, "volume_above_measured_percent": -2.6, "vCPU_hours": 7.1, "longest_run": "Our DFT code, HSEsol relaxation (44 atoms, 9 k-points, 11 steps): 17 min on 16 vCPUs (AMD EPYC)"}, {"method": "PBE0", "program": "our DFT code", "values": {"volume": 12.66, "a": 7.739, "b": 5.554, "c": 13.102, "β": 98.51}, "minus_measured": {"volume": 0.01, "a": -0.061, "b": 0.008, "c": 0.091, "β": -0.09}, "volume_above_measured_percent": 0.1, "vCPU_hours": 1.8, "longest_run": "Our DFT code, PBE0 relaxation (44 atoms, 9 k-points, 8 steps): 2.5 min on 16 vCPUs (AMD EPYC)"}, {"method": "r²SCAN0", "program": "our DFT code", "values": {"volume": 12.53, "a": 7.746, "b": 5.533, "c": 13.007, "β": 98.58}, "minus_measured": {"volume": -0.12, "a": -0.054, "b": -0.013, "c": -0.004, "β": -0.02}, "volume_above_measured_percent": -0.9, "vCPU_hours": 2.4, "longest_run": "Our DFT code, r²SCAN0 relaxation (44 atoms, 9 k-points, 7 steps): 4.0 min on 16 vCPUs (AMD EPYC)"}, {"method": "r²SCANh", "program": "our DFT code", "values": {"volume": 12.65, "a": 7.766, "b": 5.552, "c": 13.052, "β": 98.57}, "minus_measured": {"volume": 0.0, "a": -0.034, "b": 0.006, "c": 0.041, "β": -0.03}, "volume_above_measured_percent": 0.0, "vCPU_hours": 1.9, "longest_run": "Our DFT code, r²SCANh single point with band energies (44 atoms, 12 k-points, bands at 1 k-point): 2.0 min on 16 vCPUs (Intel Xeon)"}]}, "without_a_value": [{"methods": ["SCAN in VASP", "HSE06 in VASP", "r²SCAN in VASP", "revTPSS in VASP", "MS2 in VASP"], "why": "It gave no result. It was stopped before it finished."}, {"methods": ["r²SCAN-L in VASP"], "why": "Our set-up doesn't run it."}, {"methods": ["OFR2 in VASP"], "why": "Our set-up doesn't run it."}]}